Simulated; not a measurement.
{"formula": "SmPO4", "space_group": "P2_1/c", "property": "cell", "units": {"volume": "Å³ per atom", "a": "Å", "b": "Å", "c": "Å", "β": "degrees"}, "notes": ["The measured volume is a single paper's, mostly at room temperature, and other papers' can differ from it by 1 or 2%.", "A calculated cell leaves out zero-point and thermal expansion, unless its method names them.", "The starting structure is a measured one from the Crystallography Open Database, with 24 atoms in the primitive cell.", "Our PAW files hold the 4f electrons of Sm in the core, as those of a trivalent ion, so its 4f moments and levels are left out unless a method treats that shell by name.", "The measured cell has been carried to the calculated one's setting, which needn't be its paper's.", "A method without structure_from relaxed the crystal itself. Its time sums all of its runs on this crystal, with any search of magnetic orders. A method with structure_from starts from that ground state, whose runs its time leaves out, and so does one with relaxed_again_from, which then relaxes the crystal by its own method. Runs on elements and free atoms, which many crystals share, are mostly left out too. Machines differ, so like runs' times can differ severalfold. K-points are counted before symmetry."], "measured": [{"quantity": "volume", "value": 11.85, "conditions": "at an unlisted temperature", "source": "Ni et al., American Mineralogist 80, 21, 1995; COD 9001651"}, {"quantity": "a", "value": 6.365, "conditions": "at an unlisted temperature", "source": "Ni et al., American Mineralogist 80, 21, 1995; COD 9001651"}, {"quantity": "b", "value": 6.888, "conditions": "at an unlisted temperature", "source": "Ni et al., American Mineralogist 80, 21, 1995; COD 9001651"}, {"quantity": "c", "value": 8.049, "conditions": "at an unlisted temperature", "source": "Ni et al., American Mineralogist 80, 21, 1995; COD 9001651"}, {"quantity": "β", "value": 126.3, "conditions": "at an unlisted temperature", "source": "Ni et al., American Mineralogist 80, 21, 1995; COD 9001651"}], "calculated": {"the local density approximation": [{"method": "LDA", "program": "dft", "values": {"volume": 11.38, "a": 6.263, "b": 6.805, "c": 7.934, "β": 126.15}, "minus_measured": {"volume": -0.47, "a": -0.102, "b": -0.083, "c": -0.115, "β": -0.15}, "volume_above_measured_percent": -4.0, "vCPU_hours": 0.2, "longest_run": "LDA relaxation (24 atoms, 36 k-points, 6 steps): 25 s on 16 vCPUs (Intel Xeon)"}], "GGAs": [{"method": "BLYP", "program": "dft", "values": {"volume": 12.62, "a": 6.48, "b": 7.03, "c": 8.19, "β": 125.71}, "minus_measured": {"volume": 0.77, "a": 0.115, "b": 0.142, "c": 0.141, "β": -0.59}, "volume_above_measured_percent": 6.5, "vCPU_hours": 0.29, "longest_run": "BLYP relaxation (24 atoms, 36 k-points, 8 steps): 31 s on 16 vCPUs (Intel Xeon)"}, {"method": "PBE", "program": "dft", "values": {"volume": 12.24, "a": 6.399, "b": 6.969, "c": 8.116, "β": 125.72}, "minus_measured": {"volume": 0.39, "a": 0.034, "b": 0.081, "c": 0.067, "β": -0.58}, "volume_above_measured_percent": 3.3, "vCPU_hours": 0.3, "longest_run": "PBE relaxation (24 atoms, 36 k-points, 7 steps): 26 s on 16 vCPUs (Intel Xeon)"}, {"method": "PBEsol", "program": "dft", "values": {"volume": 11.76, "a": 6.321, "b": 6.881, "c": 8.013, "β": 125.93}, "minus_measured": {"volume": -0.09, "a": -0.044, "b": -0.007, "c": -0.036, "β": -0.37}, "volume_above_measured_percent": -0.8, "vCPU_hours": 0.38, "longest_run": "PBEsol relaxation (24 atoms, 36 k-points, 7 steps): 58 s on 16 vCPUs (Intel Xeon)"}, {"method": "revPBE", "program": "dft", "values": {"volume": 12.57, "a": 6.434, "b": 7.025, "c": 8.184, "β": 125.37}, "minus_measured": {"volume": 0.72, "a": 0.069, "b": 0.137, "c": 0.135, "β": -0.93}, "volume_above_measured_percent": 6.1, "vCPU_hours": 0.26, "longest_run": "revPBE relaxation (24 atoms, 36 k-points, 8 steps): 27 s on 16 vCPUs (Intel Xeon)"}, {"method": "RPBE", "program": "dft", "values": {"volume": 12.69, "a": 6.445, "b": 7.044, "c": 8.212, "β": 125.21}, "minus_measured": {"volume": 0.84, "a": 0.08, "b": 0.156, "c": 0.163, "β": -1.09}, "volume_above_measured_percent": 7.1, "vCPU_hours": 0.32, "longest_run": "RPBE relaxation (24 atoms, 36 k-points, 9 steps): 42 s on 16 vCPUs (Intel Xeon)"}], "GGAs with dispersion forces": [{"method": "PBE+D3", "program": "dft", "values": {"volume": 11.95, "a": 6.366, "b": 6.914, "c": 8.064, "β": 126.07}, "minus_measured": {"volume": 0.1, "a": 0.001, "b": 0.026, "c": 0.015, "β": -0.23}, "volume_above_measured_percent": 0.9, "vCPU_hours": 0.28, "longest_run": "PBE+D3 relaxation (24 atoms, 36 k-points, 6 steps): 30 s on 16 vCPUs (Intel Xeon)"}, {"method": "revPBE+D3", "program": "dft", "values": {"volume": 11.97, "a": 6.374, "b": 6.914, "c": 8.078, "β": 126.18}, "minus_measured": {"volume": 0.12, "a": 0.009, "b": 0.026, "c": 0.029, "β": -0.12}, "volume_above_measured_percent": 1.0, "vCPU_hours": 0.28, "longest_run": "revPBE+D3 relaxation (24 atoms, 36 k-points, 7 steps): 21 s on 16 vCPUs (Intel Xeon)"}], "meta-GGAs": [{"method": "r²SCAN", "program": "dft", "values": {"volume": 11.88, "a": 6.35, "b": 6.899, "c": 8.049, "β": 126.07}, "minus_measured": {"volume": 0.03, "a": -0.015, "b": 0.011, "c": 0.0, "β": -0.23}, "volume_above_measured_percent": 0.2, "vCPU_hours": 0.3, "longest_run": "r²SCAN single point with band energies (24 atoms, 36 k-points, bands at 98 k-points): 23 s on 16 vCPUs (Intel Xeon)"}, {"method": "r²SCAN+D3", "program": "dft", "values": {"volume": 11.75, "a": 6.332, "b": 6.875, "c": 8.027, "β": 126.2}, "minus_measured": {"volume": -0.1, "a": -0.033, "b": -0.013, "c": -0.022, "β": -0.1}, "volume_above_measured_percent": -0.8, "vCPU_hours": 0.33, "longest_run": "r²SCAN+D3 single point with band energies (24 atoms, 36 k-points, bands at 98 k-points): 28 s on 16 vCPUs (Intel Xeon)"}, {"method": "r²SCAN+D4", "program": "dft", "values": {"volume": 11.77, "a": 6.334, "b": 6.878, "c": 8.03, "β": 126.17}, "minus_measured": {"volume": -0.08, "a": -0.031, "b": -0.01, "c": -0.019, "β": -0.13}, "volume_above_measured_percent": -0.7, "vCPU_hours": 0.24, "longest_run": "r²SCAN+D4 single point (24 atoms, 36 k-points, spin-polarised): 19 s on 4 vCPUs (AMD EPYC)"}, {"method": "r²SCAN+rVV10", "program": "dft", "values": {"volume": 11.73, "a": 6.331, "b": 6.872, "c": 8.027, "β": 126.26}, "minus_measured": {"volume": -0.12, "a": -0.034, "b": -0.016, "c": -0.022, "β": -0.04}, "volume_above_measured_percent": -1.0, "vCPU_hours": 0.37, "longest_run": "r²SCAN+rVV10 single point (24 atoms, 144 k-points): 29 s on 16 vCPUs (Intel Xeon)"}], "hybrid functionals": [{"method": "B3LYP", "program": "dft", "values": {"volume": 12.25, "a": 6.425, "b": 6.963, "c": 8.111, "β": 125.87}, "minus_measured": {"volume": 0.4, "a": 0.06, "b": 0.075, "c": 0.062, "β": -0.43}, "volume_above_measured_percent": 3.4, "vCPU_hours": 2.0, "longest_run": "B3LYP relaxation (24 atoms, 12 k-points, 8 steps): 5.1 min on 16 vCPUs (Intel Xeon)"}, {"method": "HSE06", "program": "dft", "values": {"volume": 11.92, "a": 6.352, "b": 6.908, "c": 8.045, "β": 125.84}, "minus_measured": {"volume": 0.07, "a": -0.013, "b": 0.02, "c": -0.004, "β": -0.46}, "volume_above_measured_percent": 0.6, "vCPU_hours": 2.2, "longest_run": "HSE06 relaxation (24 atoms, 12 k-points, 6 steps): 5.2 min on 16 vCPUs (Intel Xeon)"}, {"method": "HSE06+D3", "program": "dft", "values": {"volume": 11.61, "a": 6.308, "b": 6.848, "c": 7.989, "β": 126.19}, "minus_measured": {"volume": -0.24, "a": -0.057, "b": -0.04, "c": -0.06, "β": -0.11}, "volume_above_measured_percent": -2.1, "vCPU_hours": 1.8, "longest_run": "HSE06 single point with band energies (24 atoms, 3×3×3 k-mesh, bands at 3 k-points): 3.0 min on 16 vCPUs (Intel Xeon)"}, {"method": "HSEsol", "program": "dft", "values": {"volume": 11.59, "a": 6.298, "b": 6.845, "c": 7.976, "β": 126.02}, "minus_measured": {"volume": -0.26, "a": -0.067, "b": -0.043, "c": -0.073, "β": -0.28}, "volume_above_measured_percent": -2.2, "vCPU_hours": 1.8, "longest_run": "HSEsol relaxation (24 atoms, 12 k-points, 6 steps): 4.0 min on 16 vCPUs (Intel Xeon)"}, {"method": "PBE0", "program": "dft", "values": {"volume": 11.91, "a": 6.352, "b": 6.905, "c": 8.044, "β": 125.88}, "minus_measured": {"volume": 0.06, "a": -0.013, "b": 0.017, "c": -0.005, "β": -0.42}, "volume_above_measured_percent": 0.5, "vCPU_hours": 1.9, "longest_run": "PBE0 relaxation (24 atoms, 12 k-points, 6 steps): 5.0 min on 16 vCPUs (Intel Xeon)"}, {"method": "r²SCAN0", "program": "dft", "values": {"volume": 11.72, "a": 6.326, "b": 6.868, "c": 8.013, "β": 126.13}, "minus_measured": {"volume": -0.13, "a": -0.039, "b": -0.02, "c": -0.036, "β": -0.17}, "volume_above_measured_percent": -1.1, "vCPU_hours": 3.5, "longest_run": "r²SCAN0 relaxation (24 atoms, 12 k-points, 6 steps): 8.9 min on 16 vCPUs (Intel Xeon)"}, {"method": "r²SCANh", "program": "dft", "values": {"volume": 11.81, "a": 6.342, "b": 6.886, "c": 8.035, "β": 126.11}, "minus_measured": {"volume": -0.04, "a": -0.023, "b": -0.002, "c": -0.014, "β": -0.19}, "volume_above_measured_percent": -0.3, "vCPU_hours": 2.0, "longest_run": "r²SCANh relaxation (24 atoms, 12 k-points, 5 steps): 4.0 min on 16 vCPUs (Intel Xeon)"}]}}